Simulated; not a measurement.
{"formula": "TiOCl", "space_group": "Pmmn", "property": "cell", "units": {"volume": "Å³ per atom", "a": "Å", "b": "Å", "c": "Å"}, "notes": ["The measured volume is a single paper's, mostly at room temperature, and other papers' can differ from it by 1 or 2%.", "A calculated cell leaves out zero-point and thermal expansion, unless its method names them.", "The starting structure is a measured one from the Crystallography Open Database, with 6 atoms in the primitive cell.", "The ground states with a U are in r²SCAN+U+rVV10 (U = 1.4 eV on Ti).", "Each ground state has the lowest of a few collinear magnetic orders, which needn't be the real crystal's.", "A method without structure_from relaxed the crystal itself. Its time sums all of its runs on this crystal, with any search of magnetic orders. A method with structure_from starts from that ground state, whose runs its time leaves out, and so does one with relaxed_again_from, which then relaxes the crystal by its own method. Runs on elements and free atoms, which many crystals share, are mostly left out too. Machines differ, so like runs' times can differ severalfold. K-points are counted before symmetry."], "notes_on_several_methods": [{"methods": ["BLYP", "revPBE", "RPBE", "BEEF-vdW", "vdW-DF2"], "note": "The ground state's runs didn't search the filling of the open d or f shell, so a state of lower energy, perhaps with a gap, may have been missed."}], "caution": "Some of these results are doubtful; see the notes after them.", "measured": [{"quantity": "volume", "value": 17.06, "conditions": "at an unlisted temperature", "source": "Zhurnal Neorganicheskoi Khimii 35, 1945, 1990; COD 1534961"}, {"quantity": "a", "value": 3.361, "conditions": "at an unlisted temperature", "source": "Zhurnal Neorganicheskoi Khimii 35, 1945, 1990; COD 1534961"}, {"quantity": "b", "value": 3.786, "conditions": "at an unlisted temperature", "source": "Zhurnal Neorganicheskoi Khimii 35, 1945, 1990; COD 1534961"}, {"quantity": "c", "value": 8.045, "conditions": "at an unlisted temperature", "source": "Zhurnal Neorganicheskoi Khimii 35, 1945, 1990; COD 1534961"}], "calculated": {"the local density approximation": [{"method": "LDA", "program": "our DFT code", "values": {"volume": 15.16, "a": 3.175, "b": 3.941, "c": 7.272}, "minus_measured": {"volume": -1.9, "a": -0.186, "b": 0.155, "c": -0.773}, "volume_above_measured_percent": -11.1, "magnetic_order": "none", "vCPU_hours": 0.22, "longest_run": "Our DFT code, LDA relaxation (6 atoms, 384 k-points, 9 steps): 31 s on 4 vCPUs (Intel Xeon)"}], "GGAs": [{"method": "BLYP", "program": "our DFT code", "caution": "Some of these results are doubtful; see the notes after them.", "values": {"volume": 30.33}, "minus_measured": {"volume": 13.27}, "volume_above_measured_percent": 77.8, "magnetic_order": "antiferromagnetic, undecided", "vCPU_hours": 1.9, "longest_run": "Our DFT code, BLYP relaxation (6 atoms, 378 k-points, 29 steps): 2.3 min on 4 vCPUs (Intel Xeon)"}, {"method": "PBE", "program": "our DFT code", "values": {"volume": 18.81, "a": 3.256, "b": 4.023, "c": 8.614}, "minus_measured": {"volume": 1.75, "a": -0.105, "b": 0.237, "c": 0.569}, "volume_above_measured_percent": 10.2, "magnetic_order": "none", "vCPU_hours": 1.6, "longest_run": "Our DFT code, PBE relaxation (12 atoms, 196 k-points, spin-polarised, 12 steps): 60 s on 16 vCPUs (Intel Xeon)"}, {"method": "PBEsol", "program": "our DFT code", "values": {"volume": 16.94, "a": 3.207, "b": 3.97, "c": 7.982}, "minus_measured": {"volume": -0.12, "a": -0.154, "b": 0.184, "c": -0.063}, "volume_above_measured_percent": -0.7, "magnetic_order": "none", "vCPU_hours": 0.26, "longest_run": "Our DFT code, PBEsol relaxation (6 atoms, 378 k-points, 10 steps): 29 s on 4 vCPUs (Intel Xeon)"}, {"method": "revPBE", "program": "our DFT code", "caution": "Some of these results are doubtful; see the notes after them.", "values": {"volume": 22.11, "a": 3.294, "b": 4.053, "c": 9.937}, "minus_measured": {"volume": 5.05, "a": -0.067, "b": 0.267, "c": 1.892}, "volume_above_measured_percent": 29.6, "magnetic_order": "antiferromagnetic, undecided", "vCPU_hours": 1.5, "longest_run": "Our DFT code, revPBE relaxation (6 atoms, 378 k-points, 13 steps): 53 s on 4 vCPUs (Intel Xeon)"}, {"method": "RPBE", "program": "our DFT code", "caution": "Some of these results are doubtful; see the notes after them.", "values": {"volume": 20.55, "a": 3.302, "b": 4.064, "c": 9.186}, "minus_measured": {"volume": 3.49, "a": -0.059, "b": 0.278, "c": 1.141}, "volume_above_measured_percent": 20.4, "magnetic_order": "antiferromagnetic, undecided", "vCPU_hours": 2.3, "longest_run": "Our DFT code, RPBE relaxation (24 atoms, 80 k-points, spin-polarised, 19 steps): 61 s on 16 vCPUs (AMD EPYC)"}], "GGAs with dispersion forces": [{"method": "BEEF-vdW", "program": "VASP 6.6.1", "values": {"volume": 18.08, "a": 3.337, "b": 3.906, "c": 8.321}, "minus_measured": {"volume": 1.02, "a": -0.024, "b": 0.12, "c": 0.276}, "volume_above_measured_percent": 5.9, "magnetic_order": "ferromagnetic, undecided"}, {"method": "optB86b-vdW", "program": "VASP 6.6.1", "values": {"volume": 16.13, "a": 3.233, "b": 3.996, "c": 7.492}, "minus_measured": {"volume": -0.93, "a": -0.128, "b": 0.21, "c": -0.553}, "volume_above_measured_percent": -5.4, "magnetic_order": "none"}, {"method": "optB88-vdW", "program": "VASP 6.6.1", "values": {"volume": 16.29, "a": 3.251, "b": 4.005, "c": 7.506}, "minus_measured": {"volume": -0.77, "a": -0.11, "b": 0.219, "c": -0.539}, "volume_above_measured_percent": -4.5, "magnetic_order": "none"}, {"method": "PBE+D3", "program": "our DFT code", "values": {"volume": 15.99, "a": 3.224, "b": 3.983, "c": 7.473}, "minus_measured": {"volume": -1.07, "a": -0.137, "b": 0.197, "c": -0.572}, "volume_above_measured_percent": -6.3, "magnetic_order": "none", "vCPU_hours": 0.37, "longest_run": "Our DFT code, PBE+D3 relaxation (6 atoms, 378 k-points, 9 steps): 24 s on 4 vCPUs (Intel Xeon)"}, {"method": "rev-vdW-DF2", "program": "VASP 6.6.1", "values": {"volume": 16.19, "a": 3.237, "b": 3.997, "c": 7.508}, "minus_measured": {"volume": -0.87, "a": -0.124, "b": 0.211, "c": -0.537}, "volume_above_measured_percent": -5.1, "magnetic_order": "none"}, {"method": "revPBE+D3", "program": "our DFT code", "values": {"volume": 15.6, "a": 3.218, "b": 3.98, "c": 7.308}, "minus_measured": {"volume": -1.46, "a": -0.143, "b": 0.194, "c": -0.737}, "volume_above_measured_percent": -8.6, "magnetic_order": "none", "vCPU_hours": 1.4, "longest_run": "Our DFT code, revPBE+D3 relaxation (12 atoms, 200 k-points, spin-polarised, 15 steps): 64 s on 16 vCPUs (Intel Xeon)"}, {"method": "rVV10", "program": "VASP 6.6.1", "values": {"volume": 16.38, "a": 3.275, "b": 4.019, "c": 7.465}, "minus_measured": {"volume": -0.68, "a": -0.086, "b": 0.233, "c": -0.58}, "volume_above_measured_percent": -4.0, "magnetic_order": "none"}, {"method": "vdW-DF-cx", "program": "VASP 6.6.1", "values": {"volume": 16.26, "a": 3.221, "b": 3.989, "c": 7.595}, "minus_measured": {"volume": -0.8, "a": -0.14, "b": 0.203, "c": -0.45}, "volume_above_measured_percent": -4.7, "magnetic_order": "none"}, {"method": "vdW-DF2", "program": "VASP 6.6.1", "values": {"volume": 18.15, "a": 3.475, "b": 3.824, "c": 8.197}, "minus_measured": {"volume": 1.09, "a": 0.114, "b": 0.038, "c": 0.152}, "volume_above_measured_percent": 6.4, "magnetic_order": "antiferromagnetic"}, {"method": "vdW-DF3-opt2", "program": "VASP 6.6.1", "values": {"volume": 15.99, "a": 3.229, "b": 3.992, "c": 7.442}, "minus_measured": {"volume": -1.07, "a": -0.132, "b": 0.206, "c": -0.603}, "volume_above_measured_percent": -6.3, "magnetic_order": "none"}], "meta-GGAs": [{"method": "LAK", "program": "VASP 6.6.1", "values": {"volume": 17.43, "a": 3.455, "b": 3.776, "c": 8.018}, "minus_measured": {"volume": 0.37, "a": 0.094, "b": -0.01, "c": -0.027}, "volume_above_measured_percent": 2.2, "magnetic_order": "antiferromagnetic"}, {"method": "MS2", "program": "VASP 6.6.1", "values": {"volume": 18.12, "a": 3.393, "b": 3.776, "c": 8.485}, "minus_measured": {"volume": 1.06, "a": 0.032, "b": -0.01, "c": 0.44}, "volume_above_measured_percent": 6.2, "magnetic_order": "antiferromagnetic"}, {"method": "revTPSS", "program": "VASP 6.6.1", "caution": "Some of these results are doubtful; see the notes after them.", "values": {"volume": 20.22, "a": 3.243, "b": 4.003, "c": 9.347}, "minus_measured": {"volume": 3.16, "a": -0.118, "b": 0.217, "c": 1.302}, "volume_above_measured_percent": 18.5, "magnetic_order": "none"}, {"method": "r²SCAN", "program": "our DFT code", "values": {"volume": 17.64, "a": 3.377, "b": 3.769, "c": 8.314}, "minus_measured": {"volume": 0.58, "a": 0.016, "b": -0.017, "c": 0.269}, "volume_above_measured_percent": 3.4, "magnetic_order": "antiferromagnetic", "vCPU_hours": 2.4, "longest_run": "Our DFT code, r²SCAN relaxation (12 atoms, 440 k-points, spin-polarised, 14 steps): 1.9 min on 16 vCPUs (Intel Xeon)"}, {"method": "r²SCAN", "program": "VASP 6.6.1", "values": {"volume": 17.61, "a": 3.377, "b": 3.768, "c": 8.305}, "minus_measured": {"volume": 0.55, "a": 0.016, "b": -0.018, "c": 0.26}, "volume_above_measured_percent": 3.2, "magnetic_order": "antiferromagnetic"}, {"method": "r²SCAN+D3", "program": "our DFT code", "values": {"volume": 16.83, "a": 3.356, "b": 3.761, "c": 8}, "minus_measured": {"volume": -0.23, "a": -0.005, "b": -0.025, "c": -0.045}, "volume_above_measured_percent": -1.4, "magnetic_order": "antiferromagnetic", "vCPU_hours": 1.1, "longest_run": "Our DFT code, r²SCAN+D3 relaxation (6 atoms, 378 k-points, spin-polarised, 18 steps): 65 s on 16 vCPUs (Intel Xeon)"}, {"method": "r²SCAN+D4", "program": "our DFT code", "values": {"volume": 17.11, "a": 3.365, "b": 3.763, "c": 8.106}, "minus_measured": {"volume": 0.05, "a": 0.004, "b": -0.023, "c": 0.061}, "volume_above_measured_percent": 0.3, "magnetic_order": "antiferromagnetic", "vCPU_hours": 1.9, "longest_run": "Our DFT code, r²SCAN+D4 relaxation (12 atoms, 192 k-points, spin-polarised, 15 steps): 71 s on 16 vCPUs (Intel Xeon)"}, {"method": "r²SCAN+rVV10", "program": "our DFT code", "values": {"volume": 16.86, "a": 3.357, "b": 3.762, "c": 8.01}, "minus_measured": {"volume": -0.2, "a": -0.004, "b": -0.024, "c": -0.035}, "volume_above_measured_percent": -1.2, "magnetic_order": "antiferromagnetic", "vCPU_hours": 24, "longest_run": "Our DFT code, r²SCAN+rVV10 relaxation (24 atoms, 112 k-points, spin-polarised, 16 steps): 22 min on 32 vCPUs (AMD EPYC)"}, {"method": "SCAN", "program": "VASP 6.6.1", "values": {"volume": 17.36, "a": 3.376, "b": 3.759, "c": 8.208}, "minus_measured": {"volume": 0.3, "a": 0.015, "b": -0.027, "c": 0.163}, "volume_above_measured_percent": 1.8, "magnetic_order": "antiferromagnetic"}], "functionals with a Hubbard U": [{"method": "r²SCAN+U+rVV10", "program": "our DFT code", "values": {"volume": 17.12, "a": 3.414, "b": 3.774, "c": 7.973}, "minus_measured": {"volume": 0.06, "a": 0.053, "b": -0.012, "c": -0.072}, "volume_above_measured_percent": 0.4, "magnetic_order": "antiferromagnetic", "vCPU_hours": 1.4, "longest_run": "Our DFT code, r²SCAN+U+rVV10 search for the lowest filling of the orbitals (6 atoms, 30 k-points, spin-polarised, light settings): 2.4 min on 4 vCPUs (AMD EPYC)"}], "hybrid functionals": [{"method": "B3LYP", "program": "our DFT code", "caution": "Some of these results are doubtful; see the notes after them.", "values": {"volume": 26.41}, "minus_measured": {"volume": 9.35}, "volume_above_measured_percent": 54.8, "magnetic_order": "antiferromagnetic, undecided", "vCPU_hours": 6.6, "longest_run": "Our DFT code, B3LYP relaxation (12 atoms, 54 k-points, spin-polarised, 19 steps): 7.5 min on 16 vCPUs (Intel Xeon)"}, {"method": "HSE06+D3", "program": "our DFT code", "values": {"volume": 16.48, "a": 3.361, "b": 3.749, "c": 7.845}, "minus_measured": {"volume": -0.58, "a": 0.0, "b": -0.037, "c": -0.2}, "volume_above_measured_percent": -3.4, "magnetic_order": "antiferromagnetic", "vCPU_hours": 26, "longest_run": "Our DFT code, r²SCAN+rVV10 relaxation (24 atoms, 112 k-points, spin-polarised, 16 steps): 22 min on 32 vCPUs (AMD EPYC)"}, {"method": "HSEsol", "program": "our DFT code", "values": {"volume": 17.83, "a": 3.355, "b": 3.751, "c": 8.5}, "minus_measured": {"volume": 0.77, "a": -0.006, "b": -0.035, "c": 0.455}, "volume_above_measured_percent": 4.5, "magnetic_order": "antiferromagnetic", "vCPU_hours": 13, "longest_run": "Our DFT code, HSEsol relaxation (12 atoms, 54 k-points, spin-polarised, 8 steps): 23 min on 16 vCPUs (Intel Xeon)"}, {"method": "PBE0", "program": "our DFT code", "values": {"volume": 19.2, "a": 3.405, "b": 3.772, "c": 8.969}, "minus_measured": {"volume": 2.14, "a": 0.044, "b": -0.014, "c": 0.924}, "volume_above_measured_percent": 12.5, "magnetic_order": "antiferromagnetic", "vCPU_hours": 4.6, "longest_run": "Our DFT code, PBE0 relaxation (12 atoms, 54 k-points, spin-polarised, 11 steps): 2.5 min on 16 vCPUs (AMD EPYC)"}, {"method": "r²SCAN0", "program": "our DFT code", "values": {"volume": 17.69, "a": 3.407, "b": 3.76, "c": 8.285}, "minus_measured": {"volume": 0.63, "a": 0.046, "b": -0.026, "c": 0.24}, "volume_above_measured_percent": 3.7, "magnetic_order": "antiferromagnetic", "vCPU_hours": 4.9, "longest_run": "Our DFT code, r²SCAN0 relaxation (12 atoms, 54 k-points, spin-polarised, 8 steps): 3.1 min on 16 vCPUs (Intel Xeon)"}, {"method": "r²SCANh", "program": "our DFT code", "values": {"volume": 17.67, "a": 3.398, "b": 3.764, "c": 8.29}, "minus_measured": {"volume": 0.61, "a": 0.037, "b": -0.022, "c": 0.245}, "volume_above_measured_percent": 3.6, "magnetic_order": "antiferromagnetic", "vCPU_hours": 3.8, "longest_run": "Our DFT code, r²SCAN relaxation (12 atoms, 440 k-points, spin-polarised, 14 steps): 1.9 min on 16 vCPUs (Intel Xeon)"}]}, "without_a_value": [{"methods": ["AM05 in VASP"], "why": "It gave no result. The electrons did not reach self-consistency."}, {"methods": ["OFR2 in VASP"], "why": "Our set-up doesn't run it."}, {"methods": ["AFQMC on the volume"], "why": "Our set-up doesn't run it: As it's set up here, AFQMC walks closed shells at one k-point, so it takes only an insulator without moments, and this crystal isn't one."}], "notes_on_the_results": {"notes_on_several_methods": [{"methods": ["BLYP", "revPBE", "RPBE", "revTPSS", "B3LYP"], "note": "Its relaxation moved far from the starting structure, so its bonding may differ from the real crystal's."}, {"methods": ["BLYP", "revPBE", "RPBE", "B3LYP"], "note": "Its layers, chains or molecules are all but unbound in this functional, so its volume probably depends on where the relaxation stopped."}]}}